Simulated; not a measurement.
{"formula": "SrGeO3", "space_group": "Pm-3m", "property": "cell", "units": {"volume": "Å³ per atom", "a": "Å"}, "notes": ["The measured volume is a single paper's, mostly at room temperature, and other papers' can differ from it by 1 or 2%.", "A calculated cell leaves out zero-point and thermal expansion, unless its method names them.", "The starting structure is a measured one from the Crystallography Open Database, with 5 atoms in the primitive cell.", "A method without structure_from relaxed the crystal itself. Its time sums all of its runs on this crystal, with any search of magnetic orders. A method with structure_from starts from that ground state, whose runs its time leaves out, and so does one with relaxed_again_from, which then relaxes the crystal by its own method. Runs on elements and free atoms, which many crystals share, are mostly left out too. Machines differ, so like runs' times can differ severalfold. K-points are counted before symmetry."], "measured": [{"quantity": "volume", "value": 10.95, "conditions": "at 298 K", "source": "Nakatsuka et al., Journal of Mineralogical and Petrological Sciences 113, 280, 2018; COD 1551299"}, {"quantity": "a", "value": 3.797, "conditions": "at 298 K", "source": "Nakatsuka et al., Journal of Mineralogical and Petrological Sciences 113, 280, 2018; COD 1551299"}], "calculated": {"the local density approximation": [{"method": "LDA", "program": "our DFT code", "values": {"volume": 10.66, "a": 3.763}, "minus_measured": {"volume": -0.29, "a": -0.034}, "volume_above_measured_percent": -2.6, "vCPU_hours": 0.034, "longest_run": "Our DFT code, LDA relaxation (5 atoms, 500 k-points, 5 steps): 5 s on 4 vCPUs (AMD EPYC)"}], "GGAs": [{"method": "AM05", "program": "VASP 6.6.1", "values": {"volume": 11.02, "a": 3.806}, "minus_measured": {"volume": 0.07, "a": 0.009}, "volume_above_measured_percent": 0.7}, {"method": "BLYP", "program": "our DFT code", "values": {"volume": 11.84, "a": 3.897}, "minus_measured": {"volume": 0.89, "a": 0.1}, "volume_above_measured_percent": 8.2, "vCPU_hours": 0.064, "longest_run": "Our DFT code, BLYP single point with band energies (5 atoms, 686 k-points, bands at 416 k-points): 8 s on 4 vCPUs (AMD EPYC)"}, {"method": "PBE", "program": "our DFT code", "values": {"volume": 11.45, "a": 3.854}, "minus_measured": {"volume": 0.5, "a": 0.057}, "volume_above_measured_percent": 4.6, "vCPU_hours": 0.061, "longest_run": "Our DFT code, PBE single point with band energies (5 atoms, 686 k-points, bands at 416 k-points): 7 s on 4 vCPUs (AMD EPYC)"}, {"method": "PBEsol", "program": "our DFT code", "values": {"volume": 11.0, "a": 3.803}, "minus_measured": {"volume": 0.05, "a": 0.006}, "volume_above_measured_percent": 0.5, "vCPU_hours": 0.048, "longest_run": "Our DFT code, PBEsol relaxation (5 atoms, 500 k-points, 5 steps): 6 s on 4 vCPUs (AMD EPYC)"}, {"method": "revPBE", "program": "our DFT code", "values": {"volume": 11.7, "a": 3.881}, "minus_measured": {"volume": 0.75, "a": 0.084}, "volume_above_measured_percent": 6.8, "vCPU_hours": 0.063, "longest_run": "Our DFT code, revPBE single point with band energies (5 atoms, 686 k-points, bands at 416 k-points): 8 s on 4 vCPUs (AMD EPYC)"}, {"method": "RPBE", "program": "our DFT code", "values": {"volume": 11.79, "a": 3.892}, "minus_measured": {"volume": 0.84, "a": 0.095}, "volume_above_measured_percent": 7.7, "vCPU_hours": 0.063, "longest_run": "Our DFT code, RPBE single point with band energies (5 atoms, 686 k-points, bands at 416 k-points): 8 s on 4 vCPUs (AMD EPYC)"}], "GGAs with dispersion forces": [{"method": "BEEF-vdW", "program": "VASP 6.6.1", "values": {"volume": 11.54, "a": 3.864}, "minus_measured": {"volume": 0.59, "a": 0.067}, "volume_above_measured_percent": 5.4}, {"method": "optB86b-vdW", "program": "VASP 6.6.1", "values": {"volume": 11.18, "a": 3.823}, "minus_measured": {"volume": 0.23, "a": 0.026}, "volume_above_measured_percent": 2.1}, {"method": "optB88-vdW", "program": "VASP 6.6.1", "values": {"volume": 11.32, "a": 3.839}, "minus_measured": {"volume": 0.37, "a": 0.042}, "volume_above_measured_percent": 3.4}, {"method": "PBE+D3", "program": "our DFT code", "values": {"volume": 11.21, "a": 3.827}, "minus_measured": {"volume": 0.26, "a": 0.03}, "volume_above_measured_percent": 2.4, "vCPU_hours": 0.052, "longest_run": "Our DFT code, PBE+D3 relaxation (5 atoms, 500 k-points, 5 steps): 5 s on 4 vCPUs (AMD EPYC)"}, {"method": "rev-vdW-DF2", "program": "VASP 6.6.1", "values": {"volume": 11.21, "a": 3.826}, "minus_measured": {"volume": 0.26, "a": 0.029}, "volume_above_measured_percent": 2.4}, {"method": "revPBE+D3", "program": "our DFT code", "values": {"volume": 11.22, "a": 3.828}, "minus_measured": {"volume": 0.27, "a": 0.031}, "volume_above_measured_percent": 2.5, "vCPU_hours": 0.051, "longest_run": "Our DFT code, revPBE+D3 relaxation (5 atoms, 500 k-points, 5 steps): 7 s on 4 vCPUs (AMD EPYC)"}, {"method": "rVV10", "program": "VASP 6.6.1", "values": {"volume": 11.65, "a": 3.876}, "minus_measured": {"volume": 0.7, "a": 0.079}, "volume_above_measured_percent": 6.4}, {"method": "vdW-DF-cx", "program": "VASP 6.6.1", "values": {"volume": 11.05, "a": 3.809}, "minus_measured": {"volume": 0.1, "a": 0.012}, "volume_above_measured_percent": 1.0}, {"method": "vdW-DF2", "program": "VASP 6.6.1", "values": {"volume": 12.16, "a": 3.932}, "minus_measured": {"volume": 1.21, "a": 0.135}, "volume_above_measured_percent": 11.1}, {"method": "vdW-DF3-opt2", "program": "VASP 6.6.1", "values": {"volume": 11.15, "a": 3.82}, "minus_measured": {"volume": 0.2, "a": 0.023}, "volume_above_measured_percent": 1.8}], "meta-GGAs": [{"method": "LAK", "program": "VASP 6.6.1", "values": {"volume": 11.27, "a": 3.834}, "minus_measured": {"volume": 0.32, "a": 0.037}, "volume_above_measured_percent": 3.0}, {"method": "MS2", "program": "VASP 6.6.1", "values": {"volume": 10.95, "a": 3.797}, "minus_measured": {"volume": 0.0, "a": 0.0}, "volume_above_measured_percent": 0.0}, {"method": "revTPSS", "program": "VASP 6.6.1", "values": {"volume": 11.16, "a": 3.821}, "minus_measured": {"volume": 0.21, "a": 0.024}, "volume_above_measured_percent": 1.9}, {"method": "r²SCAN", "program": "our DFT code", "values": {"volume": 11.0, "a": 3.803}, "minus_measured": {"volume": 0.05, "a": 0.006}, "volume_above_measured_percent": 0.5, "vCPU_hours": 0.04, "longest_run": "Our DFT code, r²SCAN single point (5 atoms, 686 k-points): 9 s on 4 vCPUs (Intel Xeon Platinum 8259CL)"}, {"method": "r²SCAN", "program": "VASP 6.6.1", "values": {"volume": 11.03, "a": 3.806}, "minus_measured": {"volume": 0.08, "a": 0.009}, "volume_above_measured_percent": 0.8}, {"method": "r²SCAN+D3", "program": "our DFT code", "values": {"volume": 10.9, "a": 3.791}, "minus_measured": {"volume": -0.05, "a": -0.006}, "volume_above_measured_percent": -0.4, "vCPU_hours": 0.038, "longest_run": "Our DFT code, r²SCAN+D3 relaxation (5 atoms, 500 k-points, 5 steps): 6 s on 4 vCPUs (AMD EPYC)"}, {"method": "r²SCAN+D4", "program": "our DFT code", "values": {"volume": 10.93, "a": 3.795}, "minus_measured": {"volume": -0.02, "a": -0.002}, "volume_above_measured_percent": -0.2, "vCPU_hours": 0.039, "longest_run": "Our DFT code, r²SCAN+D4 relaxation (5 atoms, 500 k-points, 5 steps): 6 s on 4 vCPUs (AMD EPYC)"}, {"method": "r²SCAN+rVV10", "program": "our DFT code", "values": {"volume": 10.91, "a": 3.793}, "minus_measured": {"volume": -0.04, "a": -0.004}, "volume_above_measured_percent": -0.3, "vCPU_hours": 0.038, "longest_run": "Our DFT code, r²SCAN+rVV10 relaxation (5 atoms, 500 k-points, 5 steps): 6 s on 4 vCPUs (AMD EPYC)"}, {"method": "SCAN", "program": "VASP 6.6.1", "values": {"volume": 11.0, "a": 3.803}, "minus_measured": {"volume": 0.05, "a": 0.006}, "volume_above_measured_percent": 0.5}, {"method": "r²SCAN, at 300 K with vibrations", "program": "Our DFT code; the learned potential PET-OMAD; the learned potential PET-MAD; the learned potential PET-OMat", "structure_from": "r²SCAN", "calculation": "quasi-harmonic phonons", "notes": ["Learned potentials only chose its wavevectors and screened its stability."], "caution": "Some of these results are doubtful; see the notes after them.", "values": {"volume": 11.17}, "details": {"volume": "and 11.00 without them"}, "minus_measured": {"volume": 0.22}, "vCPU_hours": 3.1, "longest_run": "Our DFT code, r²SCAN single point (20 atoms, 280 k-points): 40 s on 16 vCPUs (Intel Xeon)", "notes_on_the_results": {"notes": ["In DFT the crystal is stable at the wavevectors that were calculated, near the volume that zero-point motion gives it. It is stable throughout the zone in the learned potential PET-MAD, on a structure that the potential relaxed and DFT didn't. But in the learned potentials PET-OMAD and PET-OMat, which relax the structure in place of DFT, the crystal has imaginary modes of 44i and 51i cm⁻¹ at rest or under a slight strain."]}}], "hybrid functionals": [{"method": "B3LYP", "program": "our DFT code", "values": {"volume": 11.28, "a": 3.835}, "minus_measured": {"volume": 0.33, "a": 0.038}, "volume_above_measured_percent": 3.0, "vCPU_hours": 0.13, "longest_run": "Our DFT code, B3LYP relaxation (5 atoms, 128 k-points, 5 steps): 12 s on 16 vCPUs (AMD EPYC)"}, {"method": "HSE06", "program": "our DFT code", "values": {"volume": 10.95, "a": 3.797}, "minus_measured": {"volume": 0.0, "a": 0.0}, "volume_above_measured_percent": 0.0, "vCPU_hours": 0.096, "longest_run": "Our DFT code, r²SCAN single point (5 atoms, 686 k-points): 9 s on 4 vCPUs (Intel Xeon Platinum 8259CL)"}, {"method": "HSE06+D3", "program": "our DFT code", "values": {"volume": 10.68, "a": 3.765}, "minus_measured": {"volume": -0.27, "a": -0.032}, "volume_above_measured_percent": -2.5, "vCPU_hours": 0.11, "longest_run": "Our DFT code, HSE06+D3 relaxation (5 atoms, 5×5×5 k-mesh, 6 steps): 8 s on 16 vCPUs (AMD EPYC)"}, {"method": "HSEsol", "program": "our DFT code", "values": {"volume": 10.67, "a": 3.764}, "minus_measured": {"volume": -0.28, "a": -0.033}, "volume_above_measured_percent": -2.5, "vCPU_hours": 0.13, "longest_run": "Our DFT code, HSEsol relaxation (5 atoms, 128 k-points, 4 steps): 14 s on 16 vCPUs (AMD EPYC)"}, {"method": "PBE0", "program": "our DFT code", "values": {"volume": 10.94, "a": 3.796}, "minus_measured": {"volume": -0.01, "a": -0.001}, "volume_above_measured_percent": -0.1, "vCPU_hours": 0.1, "longest_run": "Our DFT code, r²SCAN single point (5 atoms, 686 k-points): 9 s on 4 vCPUs (Intel Xeon Platinum 8259CL)"}, {"method": "r²SCAN0", "program": "our DFT code", "values": {"volume": 10.73, "a": 3.772}, "minus_measured": {"volume": -0.22, "a": -0.025}, "volume_above_measured_percent": -2.0, "vCPU_hours": 0.13, "longest_run": "Our DFT code, r²SCAN0 relaxation (5 atoms, 128 k-points, 5 steps): 14 s on 16 vCPUs (AMD EPYC)"}, {"method": "r²SCANh", "program": "our DFT code", "values": {"volume": 10.89, "a": 3.79}, "minus_measured": {"volume": -0.06, "a": -0.007}, "volume_above_measured_percent": -0.6, "vCPU_hours": 0.1, "longest_run": "Our DFT code, r²SCAN single point (5 atoms, 686 k-points): 9 s on 4 vCPUs (Intel Xeon Platinum 8259CL)"}], "quantum Monte Carlo and coupled clusters": [{"method": "AFQMC", "program": "Our DFT code; VASP 6.6.1", "structure_from": "r²SCAN", "calculation": "AFQMC on the volume", "qualified_as": {"volume": "in a supercell of 10 atoms, carried to the infinite crystal by the RPA"}, "uncertainty_of_the_calculation": {"volume": 0.12}, "notes": ["Our DFT code calculated the energy by auxiliary-field quantum Monte Carlo (AFQMC) at 9.95, 11.00 and 12.16 Å³ per atom, in a supercell of 10 atoms at one k-point, with a basis made from PBEsol's orbitals. VASP carried it to the infinite crystal by the random-phase approximation (RPA) on Hartree–Fock orbitals."], "values": {"volume": 10.96}, "minus_measured": {"volume": 0.01}}]}, "without_a_value": [{"methods": ["OFR2 in VASP"], "why": "Our set-up doesn't run it."}]}